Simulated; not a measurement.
{"formula": "ZrMo2", "space_group": "Fd-3m", "property": "stiffness", "units": {"bulk modulus": "GPa", "isotropic shear modulus": "GPa"}, "notes": ["Crystals usually soften as they warm, so a modulus that is measured at room temperature tends to lie below the true one at 0 K.", "The starting structure is a measured one from the Crystallography Open Database, with 6 atoms in the primitive cell.", "Each ground state has the lowest of a few collinear magnetic orders, which needn't be the real crystal's.", "A method without structure_from relaxed the crystal itself. Its time sums all of its runs on this crystal, with any search of magnetic orders. A method with structure_from starts from that ground state, whose runs its time leaves out, and so does one with relaxed_again_from, which then relaxes the crystal by its own method. Runs on elements and free atoms, which many crystals share, are mostly left out too. Machines differ, so like runs' times can differ severalfold. K-points are counted before symmetry."], "caution": "Some of these results are doubtful; see the notes after them.", "measured": [{"quantity": "bulk modulus", "value": 200.4, "conditions": "from the speeds of sound, on a polycrystal", "source": "Jacob et al., Inorganics, 2023"}, {"quantity": "isotropic shear modulus", "value": 66.1, "conditions": "from the speeds of sound, on a polycrystal", "source": "Jacob et al., Inorganics, 2023"}], "calculated": {"learned potentials": [{"method": "PET-MAD, Reuss's bound at 300 K, on a structure that the potential relaxed and DFT didn't", "program": "the learned potential PET-MAD", "relaxed_again_from": "r²SCAN", "calculation": "quasi-harmonic phonons in a learned potential", "values": {"bulk modulus": 135}, "details": {"bulk modulus": "and 132.0 at 0 K without vibrations"}, "minus_measured": {"bulk modulus": -65}, "vCPU_hours": 0.069, "longest_run": "The learned potential PET-MAD, relaxation, and quasi-harmonic phonons in supercells (6-atom unit cell): 53 s on 4 vCPUs (AMD EPYC)"}, {"method": "PET-OMAD, Reuss's bound at 300 K, on a structure that the potential relaxed and DFT didn't", "program": "the learned potential PET-OMAD", "relaxed_again_from": "r²SCAN", "calculation": "quasi-harmonic phonons in a learned potential", "values": {"bulk modulus": 177}, "details": {"bulk modulus": "and 178.8 at 0 K without vibrations"}, "minus_measured": {"bulk modulus": -23}, "vCPU_hours": 0.05, "longest_run": "The learned potential PET-OMAD, relaxation, and quasi-harmonic phonons in supercells (6-atom unit cell): 37 s on 4 vCPUs (AMD EPYC)"}, {"method": "PET-OMat, Reuss's bound at 300 K, on a structure that the potential relaxed and DFT didn't", "program": "the learned potential PET-OMat", "relaxed_again_from": "r²SCAN", "calculation": "quasi-harmonic phonons in a learned potential", "values": {"bulk modulus": 182}, "details": {"bulk modulus": "and 184.7 at 0 K without vibrations"}, "minus_measured": {"bulk modulus": -18}, "vCPU_hours": 0.047, "longest_run": "The learned potential PET-OMat, relaxation, and quasi-harmonic phonons in supercells (6-atom unit cell): 35 s on 4 vCPUs (AMD EPYC)"}], "the local density approximation": [{"method": "LDA", "program": "our DFT code", "structure_from": "LDA", "calculation": "small strains", "values": {"bulk modulus": 211, "isotropic shear modulus": 58.3}, "minus_measured": {"bulk modulus": 11, "isotropic shear modulus": -7.8}, "vCPU_hours": 0.1, "longest_run": "Our DFT code, LDA relaxation in a fixed cell for the elastic constants (6 atoms, 13×13×13 k-mesh, 3 steps): 13 s on 16 vCPUs (AMD EPYC)"}], "GGAs": [{"method": "BLYP", "program": "our DFT code", "structure_from": "BLYP", "calculation": "small strains", "values": {"bulk modulus": 174, "isotropic shear modulus": 46.0}, "minus_measured": {"bulk modulus": -26, "isotropic shear modulus": -20.1}, "vCPU_hours": 0.093, "longest_run": "Our DFT code, BLYP relaxation in a fixed cell for the elastic constants (6 atoms, 13×13×13 k-mesh, 3 steps): 11 s on 16 vCPUs (AMD EPYC)"}, {"method": "PBE", "program": "our DFT code", "structure_from": "PBE", "calculation": "small strains", "values": {"bulk modulus": 189, "isotropic shear modulus": 57.9}, "minus_measured": {"bulk modulus": -11, "isotropic shear modulus": -8.2}, "vCPU_hours": 0.098, "longest_run": "Our DFT code, PBE relaxation in a fixed cell for the elastic constants (6 atoms, 13×13×13 k-mesh, 3 steps): 12 s on 16 vCPUs (AMD EPYC)"}, {"method": "PBEsol", "program": "our DFT code", "structure_from": "PBEsol", "calculation": "small strains", "values": {"bulk modulus": 202, "isotropic shear modulus": 60.0}, "minus_measured": {"bulk modulus": 2, "isotropic shear modulus": -6.1}, "vCPU_hours": 0.089, "longest_run": "Our DFT code, PBEsol relaxation in a fixed cell for the elastic constants (6 atoms, 13×13×13 k-mesh, 3 steps): 11 s on 16 vCPUs (AMD EPYC)"}, {"method": "PBEsol, Reuss's bound at 300 K, on the crystal relaxed again in that", "program": "Our DFT code; the learned potential PET-OMAD; the learned potential PET-MAD; the learned potential PET-OMat", "relaxed_again_from": "r²SCAN", "calculation": "quasi-harmonic phonons", "notes": ["Learned potentials only chose its wavevectors and screened its stability."], "values": {"bulk modulus": 199}, "details": {"bulk modulus": "and 202.6 at 0 K without vibrations"}, "minus_measured": {"bulk modulus": -1}, "vCPU_hours": 1.3, "longest_run": "Our DFT code, PBEsol single point (24 atoms, 80 k-points): 37 s on 16 vCPUs (Intel Xeon)"}, {"method": "revPBE", "program": "our DFT code", "structure_from": "revPBE", "calculation": "small strains", "values": {"bulk modulus": 183, "isotropic shear modulus": 57.4}, "minus_measured": {"bulk modulus": -17, "isotropic shear modulus": -8.7}, "vCPU_hours": 0.093, "longest_run": "Our DFT code, revPBE relaxation in a fixed cell for the elastic constants (6 atoms, 13×13×13 k-mesh, 3 steps): 11 s on 16 vCPUs (AMD EPYC)"}, {"method": "RPBE", "program": "our DFT code", "structure_from": "RPBE", "calculation": "small strains", "values": {"bulk modulus": 181, "isotropic shear modulus": 57.2}, "minus_measured": {"bulk modulus": -19, "isotropic shear modulus": -8.9}, "vCPU_hours": 0.084, "longest_run": "Our DFT code, RPBE relaxation in a fixed cell for the elastic constants (6 atoms, 13×13×13 k-mesh, 3 steps): 10 s on 16 vCPUs (AMD EPYC)"}], "GGAs with dispersion forces": [{"method": "BEEF-vdW", "program": "VASP 6.6.1", "structure_from": "BEEF-vdW", "calculation": "small strains", "values": {"bulk modulus": 187, "isotropic shear modulus": 58.5}, "minus_measured": {"bulk modulus": -13, "isotropic shear modulus": -7.6}}, {"method": "optB86b-vdW", "program": "VASP 6.6.1", "structure_from": "optB86b-vdW", "calculation": "small strains", "values": {"bulk modulus": 198, "isotropic shear modulus": 58.2}, "minus_measured": {"bulk modulus": -2, "isotropic shear modulus": -7.9}}, {"method": "optB88-vdW", "program": "VASP 6.6.1", "structure_from": "optB88-vdW", "calculation": "small strains", "values": {"bulk modulus": 193, "isotropic shear modulus": 53.8}, "minus_measured": {"bulk modulus": -7, "isotropic shear modulus": -12.3}}, {"method": "PBE+D3", "program": "our DFT code", "structure_from": "PBE+D3", "calculation": "small strains", "values": {"bulk modulus": 200, "isotropic shear modulus": 61.4}, "minus_measured": {"bulk modulus": 0, "isotropic shear modulus": -4.7}, "vCPU_hours": 0.093, "longest_run": "Our DFT code, PBE+D3 relaxation in a fixed cell for the elastic constants (6 atoms, 13×13×13 k-mesh, 3 steps): 11 s on 16 vCPUs (AMD EPYC)"}, {"method": "rev-vdW-DF2", "program": "VASP 6.6.1", "structure_from": "rev-vdW-DF2", "calculation": "small strains", "values": {"bulk modulus": 197, "isotropic shear modulus": 57.7}, "minus_measured": {"bulk modulus": -3, "isotropic shear modulus": -8.4}}, {"method": "revPBE+D3", "program": "our DFT code", "structure_from": "revPBE+D3", "calculation": "small strains", "values": {"bulk modulus": 204, "isotropic shear modulus": 64.2}, "minus_measured": {"bulk modulus": 4, "isotropic shear modulus": -1.9}, "vCPU_hours": 0.12, "longest_run": "Our DFT code, revPBE+D3 relaxation in a fixed cell for the elastic constants (6 atoms, 13×13×13 k-mesh, 3 steps): 13 s on 16 vCPUs (AMD EPYC)"}, {"method": "rVV10", "program": "VASP 6.6.1", "structure_from": "rVV10", "calculation": "small strains", "values": {"bulk modulus": 187, "isotropic shear modulus": 59.6}, "minus_measured": {"bulk modulus": -13, "isotropic shear modulus": -6.5}}, {"method": "vdW-DF-cx", "program": "VASP 6.6.1", "structure_from": "vdW-DF-cx", "calculation": "small strains", "values": {"bulk modulus": 202, "isotropic shear modulus": 59.8}, "minus_measured": {"bulk modulus": 2, "isotropic shear modulus": -6.3}}, {"method": "vdW-DF2", "program": "VASP 6.6.1", "structure_from": "vdW-DF2", "calculation": "small strains", "values": {"bulk modulus": 170, "isotropic shear modulus": 49.9}, "minus_measured": {"bulk modulus": -30, "isotropic shear modulus": -16.2}}, {"method": "vdW-DF3-opt2", "program": "VASP 6.6.1", "structure_from": "vdW-DF3-opt2", "calculation": "small strains", "values": {"bulk modulus": 198, "isotropic shear modulus": 57.9}, "minus_measured": {"bulk modulus": -2, "isotropic shear modulus": -8.2}}], "meta-GGAs": [{"method": "LAK", "program": "VASP 6.6.1", "structure_from": "LAK", "calculation": "small strains", "values": {"bulk modulus": 182, "isotropic shear modulus": 60.8}, "minus_measured": {"bulk modulus": -18, "isotropic shear modulus": -5.3}}, {"method": "MS2", "program": "VASP 6.6.1", "structure_from": "MS2", "calculation": "small strains", "values": {"bulk modulus": 200, "isotropic shear modulus": 60.3}, "minus_measured": {"bulk modulus": 0, "isotropic shear modulus": -5.8}}, {"method": "OFR2", "program": "VASP 6.6.1", "structure_from": "OFR2", "calculation": "small strains", "values": {"bulk modulus": 201, "isotropic shear modulus": 63.7}, "minus_measured": {"bulk modulus": 1, "isotropic shear modulus": -2.4}}, {"method": "revTPSS", "program": "VASP 6.6.1", "structure_from": "revTPSS", "calculation": "small strains", "values": {"bulk modulus": 203, "isotropic shear modulus": 64.0}, "minus_measured": {"bulk modulus": 3, "isotropic shear modulus": -2.1}}, {"method": "r²SCAN", "program": "our DFT code", "structure_from": "r²SCAN", "calculation": "small strains", "values": {"bulk modulus": 196, "isotropic shear modulus": 60.5}, "minus_measured": {"bulk modulus": -4, "isotropic shear modulus": -5.6}, "vCPU_hours": 0.18, "longest_run": "Our DFT code, r²SCAN relaxation in a fixed cell for the elastic constants (6 atoms, 13×13×13 k-mesh, 3 steps): 22 s on 16 vCPUs (AMD EPYC)"}, {"method": "r²SCAN", "program": "VASP 6.6.1", "structure_from": "r²SCAN", "calculation": "small strains", "values": {"bulk modulus": 197, "isotropic shear modulus": 60.8}, "minus_measured": {"bulk modulus": -3, "isotropic shear modulus": -5.3}}, {"method": "r²SCAN+D3", "program": "our DFT code", "structure_from": "r²SCAN+D3", "calculation": "small strains", "values": {"bulk modulus": 201, "isotropic shear modulus": 62.1}, "minus_measured": {"bulk modulus": 1, "isotropic shear modulus": -4.0}, "vCPU_hours": 0.24, "longest_run": "Our DFT code, r²SCAN+D3 relaxation in a fixed cell for the elastic constants (6 atoms, 13×13×13 k-mesh, 3 steps): 29 s on 16 vCPUs (AMD EPYC)"}, {"method": "r²SCAN+D4", "program": "our DFT code", "structure_from": "r²SCAN+D4", "calculation": "small strains", "values": {"bulk modulus": 198, "isotropic shear modulus": 61.1}, "minus_measured": {"bulk modulus": -2, "isotropic shear modulus": -5.0}, "vCPU_hours": 0.27, "longest_run": "Our DFT code, r²SCAN+D4 relaxation in a fixed cell for the elastic constants (6 atoms, 13×13×13 k-mesh, 3 steps): 28 s on 16 vCPUs (AMD EPYC)"}, {"method": "r²SCAN+rVV10", "program": "our DFT code", "structure_from": "r²SCAN+rVV10", "calculation": "small strains", "values": {"bulk modulus": 200, "isotropic shear modulus": 61.8}, "minus_measured": {"bulk modulus": 0, "isotropic shear modulus": -4.3}, "vCPU_hours": 0.18, "longest_run": "Our DFT code, r²SCAN+rVV10 relaxation in a fixed cell for the elastic constants (6 atoms, 13×13×13 k-mesh, 3 steps): 21 s on 16 vCPUs (AMD EPYC)"}, {"method": "r²SCAN, Reuss's bound at 300 K", "program": "Our DFT code; the learned potential PET-OMAD; the learned potential PET-MAD; the learned potential PET-OMat", "structure_from": "r²SCAN", "calculation": "quasi-harmonic phonons", "notes": ["Learned potentials only chose its wavevectors and screened its stability."], "values": {"bulk modulus": 194}, "details": {"bulk modulus": "and 196.8 at 0 K without vibrations"}, "minus_measured": {"bulk modulus": -6}, "vCPU_hours": 2.4, "longest_run": "Our DFT code, r²SCAN single point (24 atoms, 72 k-points): 61 s on 16 vCPUs (Intel Xeon)"}, {"method": "SCAN", "program": "VASP 6.6.1", "structure_from": "SCAN", "calculation": "small strains", "values": {"bulk modulus": 199, "isotropic shear modulus": 57.4}, "minus_measured": {"bulk modulus": -1, "isotropic shear modulus": -8.7}}], "hybrid functionals": [{"method": "B3LYP", "program": "our DFT code", "structure_from": "B3LYP", "calculation": "small strains in a hybrid", "magnetic_order_of_its_ground_state": "ferromagnetic, too faint to trust", "notes": ["With unscreened exchange a metal's shear constants may be further off."], "caution": "Some of these results are doubtful; see the notes after them.", "values": {"bulk modulus": 194, "isotropic shear modulus": 55.2}, "minus_measured": {"bulk modulus": -6, "isotropic shear modulus": -10.9}, "vCPU_hours": 5.3, "longest_run": "Our DFT code, B3LYP relaxation in a fixed cell for the elastic constants (6 atoms, 5×5×5 k-mesh, spin-polarised, 3 steps): 3.6 min on 16 vCPUs (AMD EPYC)", "notes_on_the_results": {"notes": ["Our DFT code strained the relaxed crystal in B3LYP. Its largest moment is 0.05 μB. Its stresses are corrected for a coarse k-mesh by runs of r²SCAN.", "With 216 k-points on the coarse mesh in place of 125, the bulk and shear moduli are 194 and 57.6 GPa, and single strains' stiffnesses move by up to 10%."]}}, {"method": "HSE06", "program": "our DFT code", "structure_from": "HSE06", "calculation": "small strains in HSE06", "notes": ["Our DFT code strained the relaxed crystal in HSE06. Its stresses are corrected for a coarse k-mesh by runs of r²SCAN."], "caution": "Some of these results are doubtful; see the notes after them.", "values": {"bulk modulus": 208, "isotropic shear modulus": 68.5}, "minus_measured": {"bulk modulus": 8, "isotropic shear modulus": 2.4}, "vCPU_hours": 2.2, "longest_run": "Our DFT code, HSE06 single point for the elastic constants (6 atoms, 6×6×6 k-mesh): 2.4 min on 16 vCPUs (Intel Xeon)", "notes_on_the_results": {"notes": ["With 216 k-points on the coarse mesh in place of 125, the bulk and shear moduli are 208 and 67.4 GPa, and single strains' stiffnesses move by up to 2%."]}}, {"method": "HSE06+D3", "program": "our DFT code", "structure_from": "HSE06+D3", "calculation": "small strains in HSE06", "notes": ["Our DFT code strained the relaxed crystal in HSE06+D3. Its stresses are corrected for a coarse k-mesh by runs of r²SCAN+rVV10."], "caution": "Some of these results are doubtful; see the notes after them.", "values": {"bulk modulus": 224, "isotropic shear modulus": 74.2}, "minus_measured": {"bulk modulus": 24, "isotropic shear modulus": 8.1}, "vCPU_hours": 0.98, "longest_run": "Our DFT code, HSE06+D3 single point for the elastic constants (6 atoms, 6×6×6 k-mesh): 67 s on 16 vCPUs (AMD EPYC)", "notes_on_the_results": {"notes": ["With 216 k-points on the coarse mesh in place of 125, the bulk and shear moduli are 224 and 72.6 GPa, and single strains' stiffnesses move by up to 3%."]}}, {"method": "HSEsol", "program": "our DFT code", "structure_from": "HSEsol", "calculation": "small strains in a hybrid", "notes": ["Our DFT code strained the relaxed crystal in HSEsol. Its stresses are corrected for a coarse k-mesh by runs of r²SCAN."], "caution": "Some of these results are doubtful; see the notes after them.", "values": {"bulk modulus": 217, "isotropic shear modulus": 69.9}, "minus_measured": {"bulk modulus": 17, "isotropic shear modulus": 3.8}, "vCPU_hours": 1.4, "longest_run": "Our DFT code, HSEsol relaxation in a fixed cell for the elastic constants (6 atoms, 5×5×5 k-mesh, 3 steps): 73 s on 16 vCPUs (Intel Xeon)", "notes_on_the_results": {"notes": ["With 216 k-points on the coarse mesh in place of 125, the bulk and shear moduli are 217 and 68.7 GPa, and single strains' stiffnesses move by up to 2%."]}}, {"method": "r²SCAN0", "program": "our DFT code", "structure_from": "r²SCAN0", "calculation": "small strains in a hybrid", "magnetic_order_of_its_ground_state": "ferromagnetic, too faint to trust", "notes": ["With unscreened exchange a metal's shear constants may be further off."], "caution": "Some of these results are doubtful; see the notes after them.", "values": {"bulk modulus": 212, "isotropic shear modulus": 68.8}, "minus_measured": {"bulk modulus": 12, "isotropic shear modulus": 2.7}, "vCPU_hours": 6.8, "longest_run": "Our DFT code, r²SCAN0 relaxation in a fixed cell for the elastic constants (6 atoms, 5×5×5 k-mesh, spin-polarised, 3 steps): 5.2 min on 16 vCPUs (Intel Xeon)", "notes_on_the_results": {"notes": ["Our DFT code strained the relaxed crystal in r²SCAN0. Its largest moment is 0.05 μB. Its stresses are corrected for a coarse k-mesh by runs of r²SCAN.", "With 216 k-points on the coarse mesh in place of 125, the bulk and shear moduli are 214 and 72.6 GPa, and single strains' stiffnesses move by up to 10%."]}}, {"method": "r²SCANh", "program": "our DFT code", "structure_from": "r²SCANh", "calculation": "small strains in a hybrid", "magnetic_order_of_its_ground_state": "ferromagnetic, too faint to trust", "notes": ["With unscreened exchange a metal's shear constants may be further off."], "caution": "Some of these results are doubtful; see the notes after them.", "values": {"bulk modulus": 203, "isotropic shear modulus": 64.8}, "minus_measured": {"bulk modulus": 3, "isotropic shear modulus": -1.3}, "vCPU_hours": 8.1, "longest_run": "Our DFT code, r²SCANh relaxation in a fixed cell for the elastic constants (6 atoms, 5×5×5 k-mesh, spin-polarised, 3 steps): 6.8 min on 16 vCPUs (Intel Xeon)", "notes_on_the_results": {"notes": ["Our DFT code strained the relaxed crystal in r²SCANh. Its largest moment is 0.04 μB. Its stresses are corrected for a coarse k-mesh by runs of r²SCAN.", "With 216 k-points on the coarse mesh in place of 125, the bulk and shear moduli are 204 and 64.9 GPa, and single strains' stiffnesses move by up to 2%."]}}], "the RPA": [{"method": "RPA", "program": "VASP 6.6.1; our DFT code", "structure_from": "r²SCAN", "calculation": "the RPA on the bulk modulus", "uncertainty_of_the_calculation": {"bulk modulus": 11}, "values": {"bulk modulus": 195}, "minus_measured": {"bulk modulus": -5}}]}, "without_a_value": [{"methods": ["AFQMC on the volume, on r²SCAN in our DFT code"], "why": "Our set-up doesn't run it: As it's set up here, AFQMC walks closed shells at one k-point, so it takes only an insulator without moments, and this crystal isn't one."}, {"methods": ["small strains, on AM05 in VASP"], "why": "Our set-up doesn't run it: It has no ground state to start from. The electrons did not reach self-consistency."}, {"methods": ["small strains, on PBE+U in our DFT code"], "why": "Our set-up doesn't run it: It has no ground state to start from. PBE+U's Hubbard U and elements' energies were fitted to oxides, and don't hold in an alloy."}, {"methods": ["small strains in a hybrid, on PBE0 in our DFT code"], "why": "It ran, and gave no value of this that we count. Its report says: There are no reliable elastic constants in PBE0. A strained cell lies 1.2 meV per atom lower than it would if its stress were linear in the strain, so the stresses give no reliable elastic constants. That can happen where a strain lets an open shell's orbitals or spins settle into another state, or where the crystal is near an instability."}], "notes_on_the_results": {"notes_on_several_methods": [{"methods": ["B3LYP", "HSE06", "HSE06+D3", "HSEsol", "r²SCAN0", "r²SCANh"], "note": "r²SCAN has next to no gap there, so that correction is rough."}]}}